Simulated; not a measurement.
{"formula": "Ca3Fe2Si3O12", "space_group": "Ia-3d", "property": "sound and Debye temperature", "units": {"Debye temperature": "K"}, "notes": ["The starting structure is a measured one from the Crystallography Open Database, with 80 atoms in the primitive cell.", "Each ground state has the lowest of a few collinear magnetic orders, which needn't be the real crystal's.", "A method without structure_from relaxed the crystal itself. Its time sums all of its runs on this crystal, with any search of magnetic orders. A method with structure_from starts from that ground state, whose runs its time leaves out, and so does one with relaxed_again_from, which then relaxes the crystal by its own method. Runs on elements and free atoms, which many crystals share, are mostly left out too. Machines differ, so like runs' times can differ severalfold. K-points are counted before symmetry."], "measured": [{"quantity": "Debye temperature", "value": 721, "conditions": "from the elastic constants, on a single crystal", "source": "assessed by Robie, USGS Open-File Report 88-663, 1988"}], "calculated": {"hybrid functionals": [{"method": "B3LYP, from the polycrystal's moduli", "program": "dft", "structure_from": "B3LYP", "calculation": "small strains in a hybrid", "magnetic_order_of_its_ground_state": "antiferromagnetic", "caution": "Some of these results are doubtful; see the notes after them.", "values": {"Debye temperature": 700}, "minus_measured": {"Debye temperature": -21}, "vCPU_hours": 3.0, "longest_run": "B3LYP relaxation in a fixed cell for the elastic constants (80 atoms, 2 k-points, spin-polarised, 5 steps): 3.8 min on 16 vCPUs (Intel Xeon)", "notes_on_the_results": {"notes": ["The DFT code strained the relaxed crystal in B3LYP. Its stresses aren't corrected for its coarse k-mesh, since r²SCAN may not hold this insulator's state."]}}, {"method": "HSE06+D3, from the polycrystal's moduli", "program": "dft", "structure_from": "HSE06+D3", "calculation": "small strains in HSE06", "magnetic_order_of_its_ground_state": "antiferromagnetic", "notes": ["The DFT code strained the relaxed crystal in HSE06+D3. Its stresses aren't corrected for its coarse k-mesh, since r²SCAN may not hold this insulator's state."], "values": {"Debye temperature": 725}, "minus_measured": {"Debye temperature": 4}, "vCPU_hours": 3.2, "longest_run": "HSE06+D3 relaxation in a fixed cell for the elastic constants (80 atoms, 2 k-points, spin-polarised, 4 steps): 6.1 min on 16 vCPUs (Intel Xeon)"}, {"method": "HSE06, from the polycrystal's moduli", "program": "dft", "structure_from": "HSE06", "calculation": "small strains in HSE06", "magnetic_order_of_its_ground_state": "antiferromagnetic", "notes": ["The DFT code strained the relaxed crystal in HSE06. Its stresses aren't corrected for its coarse k-mesh, since r²SCAN may not hold this insulator's state."], "values": {"Debye temperature": 710}, "minus_measured": {"Debye temperature": -11}, "vCPU_hours": 5.3, "longest_run": "HSE06 relaxation in a fixed cell for the elastic constants (80 atoms, 4 k-points, spin-polarised, 5 steps): 4.1 min on 32 vCPUs (AMD EPYC)"}, {"method": "HSEsol, from the polycrystal's moduli", "program": "dft", "structure_from": "HSEsol", "calculation": "small strains in a hybrid", "magnetic_order_of_its_ground_state": "antiferromagnetic", "caution": "Some of these results are doubtful; see the notes after them.", "values": {"Debye temperature": 723}, "minus_measured": {"Debye temperature": 2}, "vCPU_hours": 66, "longest_run": "HSEsol relaxation in a fixed cell for the elastic constants (80 atoms, 4 k-points, spin-polarised, 9 steps): 38 min on 32 vCPUs (AMD EPYC)", "notes_on_the_results": {"notes": ["The DFT code strained the relaxed crystal in HSEsol. Its stresses aren't corrected for its coarse k-mesh, since r²SCAN may not hold this insulator's state."]}}, {"method": "PBE0, from the polycrystal's moduli", "program": "dft", "structure_from": "PBE0", "calculation": "small strains in a hybrid", "magnetic_order_of_its_ground_state": "antiferromagnetic", "notes": ["The DFT code strained the relaxed crystal in PBE0. Its stresses aren't corrected for its coarse k-mesh, since r²SCAN may not hold this insulator's state."], "values": {"Debye temperature": 712}, "minus_measured": {"Debye temperature": -9}, "vCPU_hours": 7.7, "longest_run": "PBE0 relaxation in a fixed cell for the elastic constants (80 atoms, 4 k-points, spin-polarised, 5 steps): 5.0 min on 32 vCPUs (AMD EPYC)"}, {"method": "r²SCAN0, from the polycrystal's moduli", "program": "dft", "structure_from": "r²SCAN0", "calculation": "small strains in a hybrid", "magnetic_order_of_its_ground_state": "antiferromagnetic", "caution": "Some of these results are doubtful; see the notes after them.", "values": {"Debye temperature": 738}, "minus_measured": {"Debye temperature": 17}, "vCPU_hours": 3.5, "longest_run": "r²SCAN0 relaxation in a fixed cell for the elastic constants (80 atoms, 2 k-points, spin-polarised, 5 steps): 5.7 min on 16 vCPUs (Intel Xeon)", "notes_on_the_results": {"notes": ["The DFT code strained the relaxed crystal in r²SCAN0. Its stresses aren't corrected for its coarse k-mesh, since r²SCAN may not hold this insulator's state."]}}, {"method": "r²SCANh, from the polycrystal's moduli", "program": "dft", "structure_from": "r²SCANh", "calculation": "small strains in a hybrid", "magnetic_order_of_its_ground_state": "antiferromagnetic", "notes": ["The DFT code strained the relaxed crystal in r²SCANh. Its stresses aren't corrected for its coarse k-mesh, since r²SCAN may not hold this insulator's state."], "values": {"Debye temperature": 722}, "minus_measured": {"Debye temperature": 1}, "vCPU_hours": 5.2, "longest_run": "r²SCANh relaxation in a fixed cell for the elastic constants (80 atoms, 4 k-points, spin-polarised, 5 steps): 3.0 min on 32 vCPUs (Intel Xeon)"}]}}